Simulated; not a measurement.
{"formula": "TmZn", "space_group": "Pm-3m", "property": "stiffness", "units": {"bulk modulus": "GPa", "isotropic shear modulus": "GPa", "isotropic Young's modulus": "GPa", "elastic constant C₁₁": "GPa", "elastic constant C₁₂": "GPa", "elastic constant C₄₄": "GPa"}, "notes": ["Crystals usually soften as they warm, so a modulus that is measured at room temperature tends to lie below the true one at 0 K.", "The starting structure is a measured one from the Crystallography Open Database, with 2 atoms in the primitive cell.", "Our PAW files hold the 4f electrons of Tm in the core, as those of a trivalent ion, so its 4f moments and levels are left out unless a method treats that shell by name.", "A method without structure_from relaxed the crystal itself. Its time sums all of its runs on this crystal, with any search of magnetic orders. A method with structure_from starts from that ground state, whose runs its time leaves out, and so does one with relaxed_again_from, which then relaxes the crystal by its own method. Runs on elements and free atoms, which many crystals share, are mostly left out too. Machines differ, so like runs' times can differ severalfold. K-points are counted before symmetry."], "notes_on_several_methods": [{"methods": ["B3LYP", "PBE0", "r²SCAN0", "r²SCANh"], "note": "With unscreened exchange a metal's shear constants may be further off."}], "caution": "Some of these results are doubtful; see the notes after them.", "measured": [{"quantity": "bulk modulus", "value": 70.7, "conditions": "at 300 K", "source": "quoted by Chand et al., Journal of Theoretical and Applied Physics, 2015"}, {"quantity": "isotropic shear modulus", "value": 38.1, "conditions": "at 300 K, from the elastic constants", "source": "assessed by Chand et al., Journal of Theoretical and Applied Physics, 2015", "remark": "In a magnet, the spins and their domains can soften a measured modulus."}, {"quantity": "isotropic Young's modulus", "value": 97, "conditions": "at 300 K, from the elastic constants", "source": "assessed by Chand et al., Journal of Theoretical and Applied Physics, 2015", "remark": "In a magnet, the spins and their domains can soften a measured modulus."}, {"quantity": "isotropic Poisson's ratio", "value": 0.27, "conditions": "at 300 K, from the elastic constants", "source": "assessed by Chand et al., Journal of Theoretical and Applied Physics, 2015"}, {"quantity": "elastic constant C₁₁", "value": 103, "conditions": "at 300 K", "source": "quoted by Chand et al., Journal of Theoretical and Applied Physics, 2015", "remark": "In a magnet, the spins and their domains can soften a measured modulus."}, {"quantity": "elastic constant C₁₂", "value": 55.2, "conditions": "at 300 K", "source": "quoted by Chand et al., Journal of Theoretical and Applied Physics, 2015", "remark": "In a magnet, the spins and their domains can soften a measured modulus."}, {"quantity": "elastic constant C₄₄", "value": 52.2, "conditions": "at 300 K", "source": "quoted by Chand et al., Journal of Theoretical and Applied Physics, 2015", "remark": "In a magnet, the spins and their domains can soften a measured modulus."}], "calculated": {"learned potentials": [{"method": "PET-OMat, Reuss's bound at 300 K, on a structure that the potential relaxed and DFT didn't", "program": "the learned potential PET-OMat", "relaxed_again_from": "r²SCAN", "calculation": "quasi-harmonic phonons in a learned potential", "values": {"bulk modulus": 58.8}, "details": {"bulk modulus": "and 61.2 at 0 K without vibrations"}, "minus_measured": {"bulk modulus": -11.9}, "vCPU_hours": 0.033, "longest_run": "The learned potential PET-OMat, relaxation, and quasi-harmonic phonons in supercells (2-atom unit cell): 21 s on 4 vCPUs (Intel Xeon)"}], "the local density approximation": [{"method": "LDA", "program": "our DFT code", "structure_from": "LDA", "calculation": "small strains", "values": {"bulk modulus": 78.0, "isotropic shear modulus": 34.8, "isotropic Young's modulus": 90.8, "isotropic Poisson's ratio": 0.306, "elastic constant C₁₁": 105, "elastic constant C₁₂": 64.6, "elastic constant C₄₄": 50.2}, "minus_measured": {"bulk modulus": 7.3, "isotropic shear modulus": -3.3, "isotropic Young's modulus": -6.2, "isotropic Poisson's ratio": 0.036, "elastic constant C₁₁": 2, "elastic constant C₁₂": 9.4, "elastic constant C₄₄": -2.0}, "vCPU_hours": 0.13, "longest_run": "Our DFT code, LDA relaxation in a fixed cell for the elastic constants (2 atoms, 24×24×24 k-mesh, 1 step): 19 s on 16 vCPUs (Intel Xeon)"}], "GGAs": [{"method": "AM05", "program": "VASP 6.6.1", "structure_from": "AM05", "calculation": "small strains", "values": {"bulk modulus": 71.0, "isotropic shear modulus": 36.9, "isotropic Young's modulus": 94.4, "isotropic Poisson's ratio": 0.278, "elastic constant C₁₁": 100, "elastic constant C₁₂": 56.4, "elastic constant C₄₄": 52.3}, "minus_measured": {"bulk modulus": 0.3, "isotropic shear modulus": -1.2, "isotropic Young's modulus": -2.6, "isotropic Poisson's ratio": 0.008, "elastic constant C₁₁": -3, "elastic constant C₁₂": 1.2, "elastic constant C₄₄": 0.1}}, {"method": "BLYP", "program": "our DFT code", "structure_from": "BLYP", "calculation": "small strains", "values": {"bulk modulus": 59.5, "isotropic shear modulus": 28.7, "isotropic Young's modulus": 74.1, "isotropic Poisson's ratio": 0.292, "elastic constant C₁₁": 86.0, "elastic constant C₁₂": 46.2, "elastic constant C₄₄": 36.6}, "minus_measured": {"bulk modulus": -11.2, "isotropic shear modulus": -9.4, "isotropic Young's modulus": -22.9, "isotropic Poisson's ratio": 0.022, "elastic constant C₁₁": -17.0, "elastic constant C₁₂": -9.0, "elastic constant C₄₄": -15.6}, "vCPU_hours": 0.044, "longest_run": "Our DFT code, BLYP relaxation in a fixed cell for the elastic constants (2 atoms, 23×23×23 k-mesh, 1 step): 5 s on 16 vCPUs (AMD EPYC)"}, {"method": "PBE", "program": "our DFT code", "structure_from": "PBE", "calculation": "small strains", "values": {"bulk modulus": 65.9, "isotropic shear modulus": 35.5, "isotropic Young's modulus": 90.2, "isotropic Poisson's ratio": 0.272, "elastic constant C₁₁": 96.3, "elastic constant C₁₂": 50.7, "elastic constant C₄₄": 47.7}, "minus_measured": {"bulk modulus": -4.8, "isotropic shear modulus": -2.6, "isotropic Young's modulus": -6.8, "isotropic Poisson's ratio": 0.002, "elastic constant C₁₁": -6.7, "elastic constant C₁₂": -4.5, "elastic constant C₄₄": -4.5}, "vCPU_hours": 0.12, "longest_run": "Our DFT code, PBE relaxation in a fixed cell for the elastic constants (2 atoms, 23×23×23 k-mesh, 1 step): 16 s on 16 vCPUs (AMD EPYC)"}, {"method": "PBEsol", "program": "our DFT code", "structure_from": "PBEsol", "calculation": "small strains", "values": {"bulk modulus": 72.7, "isotropic shear modulus": 36.9, "isotropic Young's modulus": 94.6, "isotropic Poisson's ratio": 0.283, "elastic constant C₁₁": 103, "elastic constant C₁₂": 57.6, "elastic constant C₄₄": 51.1}, "minus_measured": {"bulk modulus": 2.0, "isotropic shear modulus": -1.2, "isotropic Young's modulus": -2.4, "isotropic Poisson's ratio": 0.013, "elastic constant C₁₁": 0, "elastic constant C₁₂": 2.4, "elastic constant C₄₄": -1.1}, "vCPU_hours": 0.15, "longest_run": "Our DFT code, PBEsol relaxation in a fixed cell for the elastic constants (2 atoms, 24×24×24 k-mesh, 1 step): 21 s on 16 vCPUs (AMD EPYC)"}, {"method": "PBEsol, Reuss's bound at 300 K, on the crystal relaxed again in that", "program": "Our DFT code; the learned potential PET-OMat", "relaxed_again_from": "r²SCAN", "calculation": "quasi-harmonic phonons", "notes": ["Learned potentials only chose its wavevectors and screened its stability."], "values": {"bulk modulus": 69.8}, "details": {"bulk modulus": "and 72.4 at 0 K without vibrations"}, "minus_measured": {"bulk modulus": -0.9}, "vCPU_hours": 1.7, "longest_run": "Our DFT code, PBEsol single point (16 atoms, 84 k-points): 96 s on 4 vCPUs (Intel Xeon)"}, {"method": "revPBE", "program": "our DFT code", "structure_from": "revPBE", "calculation": "small strains", "values": {"bulk modulus": 61.5, "isotropic shear modulus": 34.8, "isotropic Young's modulus": 87.8, "isotropic Poisson's ratio": 0.262, "elastic constant C₁₁": 91.7, "elastic constant C₁₂": 46.3, "elastic constant C₄₄": 46.3}, "minus_measured": {"bulk modulus": -9.2, "isotropic shear modulus": -3.3, "isotropic Young's modulus": -9.2, "isotropic Poisson's ratio": -0.008, "elastic constant C₁₁": -11.3, "elastic constant C₁₂": -8.9, "elastic constant C₄₄": -5.9}, "vCPU_hours": 0.15, "longest_run": "Our DFT code, revPBE relaxation in a fixed cell for the elastic constants (2 atoms, 23×23×23 k-mesh, 1 step): 19 s on 16 vCPUs (AMD EPYC)"}, {"method": "RPBE", "program": "our DFT code", "structure_from": "RPBE", "calculation": "small strains", "values": {"bulk modulus": 59.9, "isotropic shear modulus": 34.4, "isotropic Young's modulus": 86.7, "isotropic Poisson's ratio": 0.259, "elastic constant C₁₁": 90.0, "elastic constant C₁₂": 44.9, "elastic constant C₄₄": 45.8}, "minus_measured": {"bulk modulus": -10.8, "isotropic shear modulus": -3.7, "isotropic Young's modulus": -10.3, "isotropic Poisson's ratio": -0.011, "elastic constant C₁₁": -13.0, "elastic constant C₁₂": -10.3, "elastic constant C₄₄": -6.4}, "vCPU_hours": 0.058, "longest_run": "Our DFT code, RPBE relaxation in a fixed cell for the elastic constants (2 atoms, 23×23×23 k-mesh, 1 step): 9 s on 16 vCPUs (Intel Xeon)"}], "GGAs with dispersion forces": [{"method": "BEEF-vdW", "program": "VASP 6.6.1", "structure_from": "BEEF-vdW", "calculation": "small strains", "values": {"bulk modulus": 64.6, "isotropic shear modulus": 34.8, "isotropic Young's modulus": 88.5, "isotropic Poisson's ratio": 0.272, "elastic constant C₁₁": 93.2, "elastic constant C₁₂": 50.3, "elastic constant C₄₄": 48.1}, "minus_measured": {"bulk modulus": -6.1, "isotropic shear modulus": -3.3, "isotropic Young's modulus": -8.5, "isotropic Poisson's ratio": 0.002, "elastic constant C₁₁": -9.8, "elastic constant C₁₂": -4.9, "elastic constant C₄₄": -4.1}}, {"method": "optB86b-vdW", "program": "VASP 6.6.1", "structure_from": "optB86b-vdW", "calculation": "small strains", "values": {"bulk modulus": 71.2, "isotropic shear modulus": 35.6, "isotropic Young's modulus": 91.5, "isotropic Poisson's ratio": 0.286, "elastic constant C₁₁": 100, "elastic constant C₁₂": 56.6, "elastic constant C₄₄": 49.2}, "minus_measured": {"bulk modulus": 0.5, "isotropic shear modulus": -2.5, "isotropic Young's modulus": -5.5, "isotropic Poisson's ratio": 0.016, "elastic constant C₁₁": -3, "elastic constant C₁₂": 1.4, "elastic constant C₄₄": -3.0}}, {"method": "optB88-vdW", "program": "VASP 6.6.1", "structure_from": "optB88-vdW", "calculation": "small strains", "values": {"bulk modulus": 68.2, "isotropic shear modulus": 33.3, "isotropic Young's modulus": 85.8, "isotropic Poisson's ratio": 0.29, "elastic constant C₁₁": 96.2, "elastic constant C₁₂": 54.2, "elastic constant C₄₄": 45.3}, "minus_measured": {"bulk modulus": -2.5, "isotropic shear modulus": -4.8, "isotropic Young's modulus": -11.2, "isotropic Poisson's ratio": 0.02, "elastic constant C₁₁": -6.8, "elastic constant C₁₂": -1.0, "elastic constant C₄₄": -6.9}}, {"method": "PBE+D3", "program": "our DFT code", "structure_from": "PBE+D3", "calculation": "small strains", "values": {"bulk modulus": 71.1, "isotropic shear modulus": 37.8, "isotropic Young's modulus": 96.3, "isotropic Poisson's ratio": 0.274, "elastic constant C₁₁": 102, "elastic constant C₁₂": 55.8, "elastic constant C₄₄": 52.7}, "minus_measured": {"bulk modulus": 0.4, "isotropic shear modulus": -0.3, "isotropic Young's modulus": -0.7, "isotropic Poisson's ratio": 0.004, "elastic constant C₁₁": -1, "elastic constant C₁₂": 0.6, "elastic constant C₄₄": 0.5}, "vCPU_hours": 0.053, "longest_run": "Our DFT code, PBE+D3 relaxation in a fixed cell for the elastic constants (2 atoms, 24×24×24 k-mesh, 1 step): 7 s on 16 vCPUs (AMD EPYC)"}, {"method": "rev-vdW-DF2", "program": "VASP 6.6.1", "structure_from": "rev-vdW-DF2", "calculation": "small strains", "values": {"bulk modulus": 69.3, "isotropic shear modulus": 34.8, "isotropic Young's modulus": 89.4, "isotropic Poisson's ratio": 0.285, "elastic constant C₁₁": 98.0, "elastic constant C₁₂": 55.0, "elastic constant C₄₄": 48.1}, "minus_measured": {"bulk modulus": -1.4, "isotropic shear modulus": -3.3, "isotropic Young's modulus": -7.6, "isotropic Poisson's ratio": 0.015, "elastic constant C₁₁": -5.0, "elastic constant C₁₂": -0.2, "elastic constant C₄₄": -4.1}}, {"method": "revPBE+D3", "program": "our DFT code", "structure_from": "revPBE+D3", "calculation": "small strains", "values": {"bulk modulus": 71.1, "isotropic shear modulus": 39.3, "isotropic Young's modulus": 99.5, "isotropic Poisson's ratio": 0.267, "elastic constant C₁₁": 102, "elastic constant C₁₂": 55.7, "elastic constant C₄₄": 55.9}, "minus_measured": {"bulk modulus": 0.4, "isotropic shear modulus": 1.2, "isotropic Young's modulus": 2.5, "isotropic Poisson's ratio": -0.003, "elastic constant C₁₁": -1, "elastic constant C₁₂": 0.5, "elastic constant C₄₄": 3.7}, "vCPU_hours": 0.049, "longest_run": "Our DFT code, revPBE+D3 relaxation in a fixed cell for the elastic constants (2 atoms, 24×24×24 k-mesh, 1 step): 6 s on 16 vCPUs (AMD EPYC)"}, {"method": "rVV10", "program": "VASP 6.6.1", "structure_from": "rVV10", "calculation": "small strains", "values": {"bulk modulus": 66.3, "isotropic shear modulus": 33.5, "isotropic Young's modulus": 85.9, "isotropic Poisson's ratio": 0.284, "elastic constant C₁₁": 94.4, "elastic constant C₁₂": 52.3, "elastic constant C₄₄": 45.7}, "minus_measured": {"bulk modulus": -4.4, "isotropic shear modulus": -4.6, "isotropic Young's modulus": -11.1, "isotropic Poisson's ratio": 0.014, "elastic constant C₁₁": -8.6, "elastic constant C₁₂": -2.9, "elastic constant C₄₄": -6.5}}, {"method": "vdW-DF-cx", "program": "VASP 6.6.1", "structure_from": "vdW-DF-cx", "calculation": "small strains", "values": {"bulk modulus": 71.8, "isotropic shear modulus": 36.5, "isotropic Young's modulus": 93.6, "isotropic Poisson's ratio": 0.283, "elastic constant C₁₁": 101, "elastic constant C₁₂": 57.1, "elastic constant C₄₄": 50.9}, "minus_measured": {"bulk modulus": 1.1, "isotropic shear modulus": -1.6, "isotropic Young's modulus": -3.4, "isotropic Poisson's ratio": 0.013, "elastic constant C₁₁": -2, "elastic constant C₁₂": 1.9, "elastic constant C₄₄": -1.3}}, {"method": "vdW-DF2", "program": "VASP 6.6.1", "structure_from": "vdW-DF2", "calculation": "small strains", "values": {"bulk modulus": 57.6, "isotropic shear modulus": 27.1, "isotropic Young's modulus": 70.4, "isotropic Poisson's ratio": 0.296, "elastic constant C₁₁": 82.2, "elastic constant C₁₂": 45.4, "elastic constant C₄₄": 35.2}, "minus_measured": {"bulk modulus": -13.1, "isotropic shear modulus": -11.0, "isotropic Young's modulus": -26.6, "isotropic Poisson's ratio": 0.026, "elastic constant C₁₁": -20.8, "elastic constant C₁₂": -9.8, "elastic constant C₄₄": -17.0}}, {"method": "vdW-DF3-opt2", "program": "VASP 6.6.1", "structure_from": "vdW-DF3-opt2", "calculation": "small strains", "values": {"bulk modulus": 70.1, "isotropic shear modulus": 34.8, "isotropic Young's modulus": 89.5, "isotropic Poisson's ratio": 0.287, "elastic constant C₁₁": 98.5, "elastic constant C₁₂": 55.9, "elastic constant C₄₄": 48.3}, "minus_measured": {"bulk modulus": -0.6, "isotropic shear modulus": -3.3, "isotropic Young's modulus": -7.5, "isotropic Poisson's ratio": 0.017, "elastic constant C₁₁": -4.5, "elastic constant C₁₂": 0.7, "elastic constant C₄₄": -3.9}}], "meta-GGAs": [{"method": "LAK", "program": "VASP 6.6.1", "structure_from": "LAK", "calculation": "small strains", "values": {"bulk modulus": 69.1, "isotropic shear modulus": 42.9, "isotropic Young's modulus": 107, "isotropic Poisson's ratio": 0.243, "elastic constant C₁₁": 106, "elastic constant C₁₂": 50.7, "elastic constant C₄₄": 57.7}, "minus_measured": {"bulk modulus": -1.6, "isotropic shear modulus": 4.8, "isotropic Young's modulus": 10, "isotropic Poisson's ratio": -0.027, "elastic constant C₁₁": 3, "elastic constant C₁₂": -4.5, "elastic constant C₄₄": 5.5}}, {"method": "MS2", "program": "VASP 6.6.1", "structure_from": "MS2", "calculation": "small strains", "values": {"bulk modulus": 71.9, "isotropic shear modulus": 36.7, "isotropic Young's modulus": 94.2, "isotropic Poisson's ratio": 0.282, "elastic constant C₁₁": 102, "elastic constant C₁₂": 57.1, "elastic constant C₄₄": 51.5}, "minus_measured": {"bulk modulus": 1.2, "isotropic shear modulus": -1.4, "isotropic Young's modulus": -2.8, "isotropic Poisson's ratio": 0.012, "elastic constant C₁₁": -1, "elastic constant C₁₂": 1.9, "elastic constant C₄₄": -0.7}}, {"method": "OFR2", "program": "VASP 6.6.1", "structure_from": "OFR2", "calculation": "small strains", "values": {"bulk modulus": 75.7, "isotropic shear modulus": 40.5, "isotropic Young's modulus": 103, "isotropic Poisson's ratio": 0.273, "elastic constant C₁₁": 110, "elastic constant C₁₂": 58.3, "elastic constant C₄₄": 54.3}, "minus_measured": {"bulk modulus": 5.0, "isotropic shear modulus": 2.4, "isotropic Young's modulus": 6, "isotropic Poisson's ratio": 0.003, "elastic constant C₁₁": 7, "elastic constant C₁₂": 3.1, "elastic constant C₄₄": 2.1}}, {"method": "revTPSS", "program": "VASP 6.6.1", "structure_from": "revTPSS", "calculation": "small strains", "values": {"bulk modulus": 72.1, "isotropic shear modulus": 39.5, "isotropic Young's modulus": 100, "isotropic Poisson's ratio": 0.268, "elastic constant C₁₁": 104, "elastic constant C₁₂": 56.3, "elastic constant C₄₄": 55.5}, "minus_measured": {"bulk modulus": 1.4, "isotropic shear modulus": 1.4, "isotropic Young's modulus": 3, "isotropic Poisson's ratio": -0.002, "elastic constant C₁₁": 1, "elastic constant C₁₂": 1.1, "elastic constant C₄₄": 3.3}}, {"method": "r²SCAN", "program": "our DFT code", "structure_from": "r²SCAN", "calculation": "small strains", "values": {"bulk modulus": 72.6, "isotropic shear modulus": 41.6, "isotropic Young's modulus": 105, "isotropic Poisson's ratio": 0.259, "elastic constant C₁₁": 108, "elastic constant C₁₂": 55.1, "elastic constant C₄₄": 56.6}, "minus_measured": {"bulk modulus": 1.9, "isotropic shear modulus": 3.5, "isotropic Young's modulus": 8, "isotropic Poisson's ratio": -0.011, "elastic constant C₁₁": 5, "elastic constant C₁₂": -0.1, "elastic constant C₄₄": 4.4}, "vCPU_hours": 0.32, "longest_run": "Our DFT code, r²SCAN relaxation in a fixed cell for the elastic constants (2 atoms, 23×23×23 k-mesh, 1 step): 37 s on 16 vCPUs (Intel Xeon)"}, {"method": "r²SCAN", "program": "VASP 6.6.1", "structure_from": "r²SCAN", "calculation": "small strains", "values": {"bulk modulus": 72.1, "isotropic shear modulus": 41.5, "isotropic Young's modulus": 104, "isotropic Poisson's ratio": 0.258, "elastic constant C₁₁": 107, "elastic constant C₁₂": 54.6, "elastic constant C₄₄": 56.5}, "minus_measured": {"bulk modulus": 1.4, "isotropic shear modulus": 3.4, "isotropic Young's modulus": 7, "isotropic Poisson's ratio": -0.012, "elastic constant C₁₁": 4, "elastic constant C₁₂": -0.6, "elastic constant C₄₄": 4.3}}, {"method": "r²SCAN+D3", "program": "our DFT code", "structure_from": "r²SCAN+D3", "calculation": "small strains", "values": {"bulk modulus": 75.7, "isotropic shear modulus": 43.2, "isotropic Young's modulus": 109, "isotropic Poisson's ratio": 0.26, "elastic constant C₁₁": 112, "elastic constant C₁₂": 57.7, "elastic constant C₄₄": 59.4}, "minus_measured": {"bulk modulus": 5.0, "isotropic shear modulus": 5.1, "isotropic Young's modulus": 12, "isotropic Poisson's ratio": -0.01, "elastic constant C₁₁": 9, "elastic constant C₁₂": 2.5, "elastic constant C₄₄": 7.2}, "vCPU_hours": 0.098, "longest_run": "Our DFT code, r²SCAN+D3 relaxation in a fixed cell for the elastic constants (2 atoms, 24×24×24 k-mesh, 1 step): 12 s on 16 vCPUs (AMD EPYC)"}, {"method": "r²SCAN+D4", "program": "our DFT code", "structure_from": "r²SCAN+D4", "calculation": "small strains", "values": {"bulk modulus": 74.0, "isotropic shear modulus": 42.2, "isotropic Young's modulus": 106, "isotropic Poisson's ratio": 0.26, "elastic constant C₁₁": 109, "elastic constant C₁₂": 56.3, "elastic constant C₄₄": 57.7}, "minus_measured": {"bulk modulus": 3.3, "isotropic shear modulus": 4.1, "isotropic Young's modulus": 9, "isotropic Poisson's ratio": -0.01, "elastic constant C₁₁": 6, "elastic constant C₁₂": 1.1, "elastic constant C₄₄": 5.5}, "vCPU_hours": 0.11, "longest_run": "Our DFT code, r²SCAN+D4 relaxation in a fixed cell for the elastic constants (2 atoms, 23×23×23 k-mesh, 1 step): 14 s on 4 vCPUs (Intel Xeon)"}, {"method": "r²SCAN+rVV10", "program": "our DFT code", "structure_from": "r²SCAN+rVV10", "calculation": "small strains", "values": {"bulk modulus": 75.2, "isotropic shear modulus": 42.8, "isotropic Young's modulus": 108, "isotropic Poisson's ratio": 0.261, "elastic constant C₁₁": 111, "elastic constant C₁₂": 57.4, "elastic constant C₄₄": 58.7}, "minus_measured": {"bulk modulus": 4.5, "isotropic shear modulus": 4.7, "isotropic Young's modulus": 11, "isotropic Poisson's ratio": -0.009, "elastic constant C₁₁": 8, "elastic constant C₁₂": 2.2, "elastic constant C₄₄": 6.5}, "vCPU_hours": 0.16, "longest_run": "Our DFT code, r²SCAN+rVV10 relaxation in a fixed cell for the elastic constants (2 atoms, 24×24×24 k-mesh, 1 step): 25 s on 16 vCPUs (Intel Xeon)"}, {"method": "r²SCAN, Reuss's bound at 300 K", "program": "Our DFT code; the learned potential PET-OMat", "structure_from": "r²SCAN", "calculation": "quasi-harmonic phonons", "notes": ["Learned potentials only chose its wavevectors and screened its stability."], "values": {"bulk modulus": 69.5}, "details": {"bulk modulus": "and 72.0 at 0 K without vibrations"}, "minus_measured": {"bulk modulus": -1.2}, "vCPU_hours": 1.9, "longest_run": "Our DFT code, r²SCAN single point (16 atoms, 84 k-points): 39 s on 16 vCPUs (Intel Xeon)"}, {"method": "SCAN", "program": "VASP 6.6.1", "structure_from": "SCAN", "calculation": "small strains", "values": {"bulk modulus": 72.7, "isotropic shear modulus": 39.8, "isotropic Young's modulus": 101, "isotropic Poisson's ratio": 0.269, "elastic constant C₁₁": 107, "elastic constant C₁₂": 55.6, "elastic constant C₄₄": 53.5}, "minus_measured": {"bulk modulus": 2.0, "isotropic shear modulus": 1.7, "isotropic Young's modulus": 4, "isotropic Poisson's ratio": -0.001, "elastic constant C₁₁": 4, "elastic constant C₁₂": 0.4, "elastic constant C₄₄": 1.3}}], "hybrid functionals": [{"method": "B3LYP", "program": "our DFT code", "structure_from": "B3LYP", "calculation": "small strains in a hybrid", "notes": ["Our DFT code strained the relaxed crystal in B3LYP. Its stresses are corrected for a coarse k-mesh by runs of r²SCAN."], "caution": "Some of these results are doubtful; see the notes after them.", "values": {"bulk modulus": 64.8, "isotropic shear modulus": 37.4, "isotropic Young's modulus": 94.1, "isotropic Poisson's ratio": 0.258, "elastic constant C₁₁": 98.2, "elastic constant C₁₂": 48.1, "elastic constant C₄₄": 49.0}, "minus_measured": {"bulk modulus": -5.9, "isotropic shear modulus": -0.7, "isotropic Young's modulus": -2.9, "isotropic Poisson's ratio": -0.012, "elastic constant C₁₁": -4.8, "elastic constant C₁₂": -7.1, "elastic constant C₄₄": -3.2}, "vCPU_hours": 1.9, "longest_run": "Our DFT code, B3LYP single point for the elastic constants (2 atoms, 1,372 k-points): 3.1 min on 16 vCPUs (Intel Xeon)", "notes_on_the_results": {"notes": ["With 1,372 k-points on the coarse mesh in place of 1,331, the bulk and shear moduli are 64.5 and 37.5 GPa, and single strains' stiffnesses move by up to 1%."]}}, {"method": "HSE06", "program": "our DFT code", "structure_from": "HSE06", "calculation": "small strains in HSE06", "notes": ["Our DFT code strained the relaxed crystal in HSE06. Its stresses are corrected for a coarse k-mesh by runs of r²SCAN."], "caution": "Some of these results are doubtful; see the notes after them.", "values": {"bulk modulus": 67.0, "isotropic shear modulus": 42.2, "isotropic Young's modulus": 105, "isotropic Poisson's ratio": 0.24, "elastic constant C₁₁": 102, "elastic constant C₁₂": 49.3, "elastic constant C₄₄": 57.6}, "minus_measured": {"bulk modulus": -3.7, "isotropic shear modulus": 4.1, "isotropic Young's modulus": 8, "isotropic Poisson's ratio": -0.03, "elastic constant C₁₁": -1, "elastic constant C₁₂": -5.9, "elastic constant C₄₄": 5.4}, "vCPU_hours": 2.2, "longest_run": "Our DFT code, HSE06 single point for the elastic constants (2 atoms, 1,372 k-points): 2.4 min on 16 vCPUs (Intel Xeon)", "notes_on_the_results": {"notes": ["With 1,372 k-points on the coarse mesh in place of 1,331, the bulk and shear moduli are 66.9 and 42.1 GPa, and single strains' stiffnesses move by up to 1%."]}}, {"method": "HSE06+D3", "program": "our DFT code", "structure_from": "HSE06+D3", "calculation": "small strains in HSE06", "notes": ["Our DFT code strained the relaxed crystal in HSE06+D3. Its stresses are corrected for a coarse k-mesh by runs of r²SCAN+rVV10."], "caution": "Some of these results are doubtful; see the notes after them.", "values": {"bulk modulus": 75.2, "isotropic shear modulus": 46.6, "isotropic Young's modulus": 116, "isotropic Poisson's ratio": 0.243, "elastic constant C₁₁": 112, "elastic constant C₁₂": 56.9, "elastic constant C₄₄": 66.4}, "minus_measured": {"bulk modulus": 4.5, "isotropic shear modulus": 8.5, "isotropic Young's modulus": 19, "isotropic Poisson's ratio": -0.027, "elastic constant C₁₁": 9, "elastic constant C₁₂": 1.7, "elastic constant C₄₄": 14.2}, "vCPU_hours": 1.6, "longest_run": "Our DFT code, HSE06+D3 relaxation in a fixed cell for the elastic constants (2 atoms, 11×11×11 k-mesh, 1 step): 93 s on 16 vCPUs (AMD EPYC)", "notes_on_the_results": {"notes": ["With 1,372 k-points on the coarse mesh in place of 1,331, the bulk and shear moduli are 75.2 and 46.5 GPa, and single strains' stiffnesses move by up to 1%."]}}, {"method": "HSEsol", "program": "our DFT code", "structure_from": "HSEsol", "calculation": "small strains in a hybrid", "notes": ["Our DFT code strained the relaxed crystal in HSEsol. Its stresses are corrected for a coarse k-mesh by runs of r²SCAN."], "caution": "Some of these results are doubtful; see the notes after them.", "values": {"bulk modulus": 72.3, "isotropic shear modulus": 43.7, "isotropic Young's modulus": 109, "isotropic Poisson's ratio": 0.248, "elastic constant C₁₁": 108, "elastic constant C₁₂": 54.4, "elastic constant C₄₄": 60.6}, "minus_measured": {"bulk modulus": 1.6, "isotropic shear modulus": 5.6, "isotropic Young's modulus": 12, "isotropic Poisson's ratio": -0.022, "elastic constant C₁₁": 5, "elastic constant C₁₂": -0.8, "elastic constant C₄₄": 8.4}, "vCPU_hours": 1.7, "longest_run": "Our DFT code, HSEsol relaxation in a fixed cell for the elastic constants (2 atoms, 11×11×11 k-mesh, 1 step): 2.0 min on 16 vCPUs (Intel Xeon)", "notes_on_the_results": {"notes": ["With 1,372 k-points on the coarse mesh in place of 1,331, the bulk and shear moduli are 72.4 and 43.7 GPa, and single strains' stiffnesses move by up to 1%."]}}, {"method": "PBE0", "program": "our DFT code", "structure_from": "PBE0", "calculation": "small strains in a hybrid", "notes": ["Our DFT code strained the relaxed crystal in PBE0. Its stresses are corrected for a coarse k-mesh by runs of r²SCAN."], "caution": "Some of these results are doubtful; see the notes after them.", "values": {"bulk modulus": 69.0, "isotropic shear modulus": 44.4, "isotropic Young's modulus": 110, "isotropic Poisson's ratio": 0.235, "elastic constant C₁₁": 107, "elastic constant C₁₂": 50.2, "elastic constant C₄₄": 60.2}, "minus_measured": {"bulk modulus": -1.7, "isotropic shear modulus": 6.3, "isotropic Young's modulus": 13, "isotropic Poisson's ratio": -0.035, "elastic constant C₁₁": 4, "elastic constant C₁₂": -5.0, "elastic constant C₄₄": 8.0}, "vCPU_hours": 2.0, "longest_run": "Our DFT code, PBE0 relaxation in a fixed cell for the elastic constants (2 atoms, 11×11×11 k-mesh, 1 step): 2.4 min on 16 vCPUs (AMD EPYC)", "notes_on_the_results": {"notes": ["With 1,372 k-points on the coarse mesh in place of 1,331, the bulk and shear moduli are 68.6 and 43.8 GPa, and single strains' stiffnesses move by up to 3%."]}}, {"method": "r²SCAN0", "program": "our DFT code", "structure_from": "r²SCAN0", "calculation": "small strains in a hybrid", "notes": ["Our DFT code strained the relaxed crystal in r²SCAN0. Its stresses are corrected for a coarse k-mesh by runs of r²SCAN."], "caution": "Some of these results are doubtful; see the notes after them.", "values": {"bulk modulus": 72.7, "isotropic shear modulus": 46.8, "isotropic Young's modulus": 116, "isotropic Poisson's ratio": 0.235, "elastic constant C₁₁": 111, "elastic constant C₁₂": 53.5, "elastic constant C₄₄": 65.0}, "minus_measured": {"bulk modulus": 2.0, "isotropic shear modulus": 8.7, "isotropic Young's modulus": 19, "isotropic Poisson's ratio": -0.035, "elastic constant C₁₁": 8, "elastic constant C₁₂": -1.7, "elastic constant C₄₄": 12.8}, "vCPU_hours": 3.3, "longest_run": "Our DFT code, r²SCAN0 relaxation in a fixed cell for the elastic constants (2 atoms, 11×11×11 k-mesh, 1 step): 3.9 min on 16 vCPUs (Intel Xeon)", "notes_on_the_results": {"notes": ["With 1,372 k-points on the coarse mesh in place of 1,331, the bulk and shear moduli are 72.2 and 47.1 GPa, and single strains' stiffnesses move by up to 4%."]}}, {"method": "r²SCANh", "program": "our DFT code", "structure_from": "r²SCANh", "calculation": "small strains in a hybrid", "notes": ["Our DFT code strained the relaxed crystal in r²SCANh. Its stresses are corrected for a coarse k-mesh by runs of r²SCAN."], "caution": "Some of these results are doubtful; see the notes after them.", "values": {"bulk modulus": 72.7, "isotropic shear modulus": 44.1, "isotropic Young's modulus": 110, "isotropic Poisson's ratio": 0.248, "elastic constant C₁₁": 110, "elastic constant C₁₂": 54.1, "elastic constant C₄₄": 59.9}, "minus_measured": {"bulk modulus": 2.0, "isotropic shear modulus": 6.0, "isotropic Young's modulus": 13, "isotropic Poisson's ratio": -0.022, "elastic constant C₁₁": 7, "elastic constant C₁₂": -1.1, "elastic constant C₄₄": 7.7}, "vCPU_hours": 2.6, "longest_run": "Our DFT code, r²SCANh relaxation in a fixed cell for the elastic constants (2 atoms, 11×11×11 k-mesh, 1 step): 3.6 min on 16 vCPUs (Intel Xeon)", "notes_on_the_results": {"notes": ["With 1,372 k-points on the coarse mesh in place of 1,331, the bulk and shear moduli are 72.6 and 44.2 GPa, and single strains' stiffnesses move by up to 1%."]}}]}, "without_a_value": [{"methods": ["AFQMC on the volume, on r²SCAN in our DFT code"], "why": "Our set-up doesn't run it: AFQMC isn't set up for Tm, for want of an atomic dataset with which its Hartree–Fock and RPA parts are known to be sound."}, {"methods": ["quasi-harmonic phonons in a learned potential (potential: PET-MAD), on r²SCAN in our DFT code"]}, {"methods": ["quasi-harmonic phonons in a learned potential (potential: PET-OMAD), on r²SCAN in our DFT code"]}, {"methods": ["the RPA on the bulk modulus, on r²SCAN in our DFT code"], "why": "It ran, and gave no value of this that we count. Its report says: This result is too unsure to count as a result, since its error is over 15% of the modulus."}], "notes_on_the_results": {"notes_on_several_methods": [{"methods": ["B3LYP", "HSE06", "HSE06+D3", "HSEsol", "PBE0", "r²SCAN0", "r²SCANh"], "note": "r²SCAN has next to no gap there, so that correction is rough."}]}}